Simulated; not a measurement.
{"formula": "LaAl", "space_group": "Cmcm", "property": "Sommerfeld coefficient", "units": {"Sommerfeld coefficient": "mJ/(mol K²)"}, "notes": ["A measured coefficient includes the enhancement of the electrons' mass by phonons and by spin fluctuations.", "A value from a ground state's bands leaves out spin–orbit coupling.", "The starting structure is a calculated one from the Materials Project, with 8 atoms in the primitive cell.", "A method without structure_from relaxed the crystal itself. Its time sums all of its runs on this crystal, with any search of magnetic orders. A method with structure_from starts from that ground state, whose runs its time leaves out, and so does one with relaxed_again_from, which then relaxes the crystal by its own method. Runs on elements and free atoms, which many crystals share, are mostly left out too. Machines differ, so like runs' times can differ severalfold. K-points are counted before symmetry."], "measured": [{"quantity": "Sommerfeld coefficient", "value": 2, "conditions": "from the low-temperature heat capacity, on a single crystal", "source": "Das and Thamizhavel, arXiv:1409.6079, 2014"}], "calculated": {"the local density approximation": [{"method": "LDA's bands alone, averaged over about 0.1 eV", "program": "our DFT code", "values": {"Sommerfeld coefficient": 1.97}, "minus_measured": {"Sommerfeld coefficient": -0.03}, "vCPU_hours": 0.14, "longest_run": "Our DFT code, LDA relaxation (8 atoms, 180 k-points, 6 steps): 23 s on 4 vCPUs (Intel Xeon)"}], "GGAs": [{"method": "AM05's bands alone, averaged over about 0.1 eV", "program": "VASP 6.6.1", "values": {"Sommerfeld coefficient": 1.79}, "minus_measured": {"Sommerfeld coefficient": -0.21}}, {"method": "BLYP's bands alone, averaged over about 0.1 eV", "program": "our DFT code", "values": {"Sommerfeld coefficient": 2.22}, "minus_measured": {"Sommerfeld coefficient": 0.22}, "vCPU_hours": 0.15, "longest_run": "Our DFT code, BLYP relaxation (8 atoms, 180 k-points, 6 steps): 24 s on 4 vCPUs (Intel Xeon)"}, {"method": "PBE's bands alone, averaged over about 0.1 eV", "program": "VASP 6.6.1", "values": {"Sommerfeld coefficient": 2.09}, "minus_measured": {"Sommerfeld coefficient": 0.09}}, {"method": "PBE's bands alone, averaged over about 0.1 eV", "program": "our DFT code", "values": {"Sommerfeld coefficient": 2.01}, "minus_measured": {"Sommerfeld coefficient": 0.01}, "vCPU_hours": 0.13, "longest_run": "Our DFT code, PBE relaxation (8 atoms, 180 k-points, 6 steps): 25 s on 4 vCPUs (Intel Xeon)"}, {"method": "PBEsol's bands alone, averaged over about 0.1 eV", "program": "our DFT code", "values": {"Sommerfeld coefficient": 1.92}, "minus_measured": {"Sommerfeld coefficient": -0.08}, "vCPU_hours": 0.13, "longest_run": "Our DFT code, PBEsol single point with band energies (8 atoms, 240 k-points, bands at 197 k-points): 25 s on 4 vCPUs (Intel Xeon)"}, {"method": "PBEsol's bands alone, averaged over about 0.1 eV", "program": "VASP 6.6.1", "values": {"Sommerfeld coefficient": 1.79}, "minus_measured": {"Sommerfeld coefficient": -0.21}}, {"method": "revPBE's bands alone, averaged over about 0.1 eV", "program": "our DFT code", "values": {"Sommerfeld coefficient": 2.05}, "minus_measured": {"Sommerfeld coefficient": 0.05}, "vCPU_hours": 0.15, "longest_run": "Our DFT code, revPBE relaxation (8 atoms, 180 k-points, 5 steps): 24 s on 4 vCPUs (Intel Xeon)"}, {"method": "RPBE's bands alone, averaged over about 0.1 eV", "program": "our DFT code", "values": {"Sommerfeld coefficient": 2.07}, "minus_measured": {"Sommerfeld coefficient": 0.07}, "vCPU_hours": 0.14, "longest_run": "Our DFT code, RPBE relaxation (8 atoms, 180 k-points, 6 steps): 19 s on 4 vCPUs (Intel Xeon)"}], "GGAs with dispersion forces": [{"method": "BEEF-vdW's bands alone, averaged over about 0.1 eV", "program": "VASP 6.6.1", "values": {"Sommerfeld coefficient": 2.1}, "minus_measured": {"Sommerfeld coefficient": 0.1}}, {"method": "optB86b-vdW's bands alone, averaged over about 0.1 eV", "program": "VASP 6.6.1", "values": {"Sommerfeld coefficient": 2.0}, "minus_measured": {"Sommerfeld coefficient": 0.0}}, {"method": "optB88-vdW's bands alone, averaged over about 0.1 eV", "program": "VASP 6.6.1", "values": {"Sommerfeld coefficient": 2.09}, "minus_measured": {"Sommerfeld coefficient": 0.09}}, {"method": "PBE+D3's bands alone, averaged over about 0.1 eV", "program": "our DFT code", "values": {"Sommerfeld coefficient": 1.91}, "minus_measured": {"Sommerfeld coefficient": -0.09}, "vCPU_hours": 0.12, "longest_run": "Our DFT code, PBE+D3 single point with band energies (8 atoms, 240 k-points, bands at 197 k-points): 23 s on 4 vCPUs (Intel Xeon)"}, {"method": "rev-vdW-DF2's bands alone, averaged over about 0.1 eV", "program": "VASP 6.6.1", "values": {"Sommerfeld coefficient": 2.01}, "minus_measured": {"Sommerfeld coefficient": 0.01}}, {"method": "revPBE+D3's bands alone, averaged over about 0.1 eV", "program": "our DFT code", "values": {"Sommerfeld coefficient": 1.85}, "minus_measured": {"Sommerfeld coefficient": -0.15}, "vCPU_hours": 0.13, "longest_run": "Our DFT code, revPBE+D3 single point with band energies (8 atoms, 240 k-points, bands at 197 k-points): 25 s on 4 vCPUs (Intel Xeon)"}, {"method": "rVV10's bands alone, averaged over about 0.1 eV", "program": "VASP 6.6.1", "values": {"Sommerfeld coefficient": 2.08}, "minus_measured": {"Sommerfeld coefficient": 0.08}}, {"method": "vdW-DF-cx's bands alone, averaged over about 0.1 eV", "program": "VASP 6.6.1", "values": {"Sommerfeld coefficient": 1.8}, "minus_measured": {"Sommerfeld coefficient": -0.2}}, {"method": "vdW-DF2's bands alone, averaged over about 0.1 eV", "program": "VASP 6.6.1", "values": {"Sommerfeld coefficient": 2.36}, "minus_measured": {"Sommerfeld coefficient": 0.36}}, {"method": "vdW-DF3-opt2's bands alone, averaged over about 0.1 eV", "program": "VASP 6.6.1", "values": {"Sommerfeld coefficient": 1.99}, "minus_measured": {"Sommerfeld coefficient": -0.01}}], "meta-GGAs": [{"method": "LAK's bands alone, averaged over about 0.1 eV", "program": "VASP 6.6.1", "values": {"Sommerfeld coefficient": 1.52}, "minus_measured": {"Sommerfeld coefficient": -0.48}}, {"method": "MS2's bands alone, averaged over about 0.1 eV", "program": "VASP 6.6.1", "values": {"Sommerfeld coefficient": 1.75}, "minus_measured": {"Sommerfeld coefficient": -0.25}}, {"method": "revTPSS's bands alone, averaged over about 0.1 eV", "program": "VASP 6.6.1", "values": {"Sommerfeld coefficient": 1.94}, "minus_measured": {"Sommerfeld coefficient": -0.06}}, {"method": "r²SCAN's bands alone, averaged over about 0.1 eV", "program": "our DFT code", "values": {"Sommerfeld coefficient": 1.65}, "minus_measured": {"Sommerfeld coefficient": -0.35}, "vCPU_hours": 0.15, "longest_run": "Our DFT code, r²SCAN single point (8 atoms, 420 k-points): 19 s on 4 vCPUs (AMD EPYC)"}, {"method": "r²SCAN's bands alone, averaged over about 0.1 eV", "program": "VASP 6.6.1", "values": {"Sommerfeld coefficient": 1.82}, "minus_measured": {"Sommerfeld coefficient": -0.18}}, {"method": "r²SCAN's bands alone, averaged over about 0.1 eV", "program": "ABINIT 10.8.3", "values": {"Sommerfeld coefficient": 1.8}, "minus_measured": {"Sommerfeld coefficient": -0.2}}, {"method": "r²SCAN+D3's bands alone, averaged over about 0.1 eV", "program": "our DFT code", "values": {"Sommerfeld coefficient": 1.63}, "minus_measured": {"Sommerfeld coefficient": -0.37}, "vCPU_hours": 0.17, "longest_run": "Our DFT code, r²SCAN+D3 single point (8 atoms, 448 k-points): 25 s on 4 vCPUs (Intel Xeon)"}, {"method": "r²SCAN+D4's bands alone, averaged over about 0.1 eV", "program": "our DFT code", "values": {"Sommerfeld coefficient": 1.64}, "minus_measured": {"Sommerfeld coefficient": -0.36}, "vCPU_hours": 0.21, "longest_run": "Our DFT code, r²SCAN+D4 single point (8 atoms, 420 k-points): 25 s on 4 vCPUs (Intel Xeon)"}, {"method": "r²SCAN+rVV10's bands alone, averaged over about 0.1 eV", "program": "our DFT code", "values": {"Sommerfeld coefficient": 1.64}, "minus_measured": {"Sommerfeld coefficient": -0.36}, "vCPU_hours": 0.17, "longest_run": "Our DFT code, r²SCAN+rVV10 single point (8 atoms, 420 k-points): 25 s on 4 vCPUs (Intel Xeon)"}, {"method": "SCAN's bands alone, averaged over about 0.1 eV", "program": "VASP 6.6.1", "values": {"Sommerfeld coefficient": 1.73}, "minus_measured": {"Sommerfeld coefficient": -0.27}}]}, "without_a_value": [{"methods": ["r²SCAN-L in VASP"], "why": "Our set-up doesn't run it."}, {"methods": ["OFR2 in VASP"], "why": "Our set-up doesn't run it."}]}